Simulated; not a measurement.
{"formula": "CuAlS2", "space_group": "I-42d", "property": "stiffness", "units": {"bulk modulus": "GPa"}, "notes": ["Crystals usually soften as they warm, so a modulus that is measured at room temperature tends to lie below the true one at 0 K.", "The starting structure is a measured one from the Crystallography Open Database, with 8 atoms in the primitive cell.", "A method without structure_from relaxed the crystal itself. Its time sums all of its runs on this crystal, with any search of magnetic orders. A method with structure_from starts from that ground state, whose runs its time leaves out, and so does one with relaxed_again_from, which then relaxes the crystal by its own method. Runs on elements and free atoms, which many crystals share, are mostly left out too. Machines differ, so like runs' times can differ severalfold. K-points are counted before symmetry."], "measured": [{"quantity": "bulk modulus", "value": 99, "conditions": "at 300 K, by x-ray diffraction", "source": "quoted by Yu et al., Chalcogenide Letters, 2019"}], "calculated": {"learned potentials": [{"method": "PET-MAD, Reuss's bound at 300 K, on a structure that the potential relaxed and DFT didn't", "program": "the learned potential PET-MAD", "relaxed_again_from": "r²SCAN", "calculation": "quasi-harmonic phonons in a learned potential", "values": {"bulk modulus": 78.9}, "details": {"bulk modulus": "and 82.4 at 0 K without vibrations"}, "minus_measured": {"bulk modulus": -20.1}, "vCPU_hours": 0.18, "longest_run": "The learned potential PET-MAD, relaxation, and quasi-harmonic phonons in supercells (8-atom unit cell): 2.5 min on 4 vCPUs (AMD EPYC)"}, {"method": "PET-OMAD, Reuss's bound at 300 K, on a structure that the potential relaxed and DFT didn't", "program": "the learned potential PET-OMAD", "relaxed_again_from": "r²SCAN", "calculation": "quasi-harmonic phonons in a learned potential", "values": {"bulk modulus": 87.5}, "details": {"bulk modulus": "and 87.2 at 0 K without vibrations"}, "minus_measured": {"bulk modulus": -11.5}, "vCPU_hours": 0.12, "longest_run": "The learned potential PET-OMAD, relaxation, and quasi-harmonic phonons in supercells (8-atom unit cell): 1.7 min on 4 vCPUs (AMD EPYC)"}, {"method": "PET-OMat, Reuss's bound at 300 K, on a structure that the potential relaxed and DFT didn't", "program": "the learned potential PET-OMat", "relaxed_again_from": "r²SCAN", "calculation": "quasi-harmonic phonons in a learned potential", "values": {"bulk modulus": 80.5}, "details": {"bulk modulus": "and 81.9 at 0 K without vibrations"}, "minus_measured": {"bulk modulus": -18.5}, "vCPU_hours": 0.12, "longest_run": "The learned potential PET-OMat, relaxation, and quasi-harmonic phonons in supercells (8-atom unit cell): 97 s on 4 vCPUs (AMD EPYC)"}], "the local density approximation": [{"method": "LDA", "program": "our DFT code", "structure_from": "LDA", "calculation": "small strains", "values": {"bulk modulus": 98.6}, "minus_measured": {"bulk modulus": -0.4}, "vCPU_hours": 0.1, "longest_run": "Our DFT code, LDA relaxation in a fixed cell for the elastic constants (8 atoms, 147 k-points, 5 steps): 41 s on 4 vCPUs (Intel Xeon)"}], "GGAs": [{"method": "AM05", "program": "VASP 6.6.1", "structure_from": "AM05", "calculation": "small strains", "values": {"bulk modulus": 87.8}, "minus_measured": {"bulk modulus": -11.2}}, {"method": "BLYP", "program": "our DFT code", "structure_from": "BLYP", "calculation": "small strains", "values": {"bulk modulus": 68.4}, "minus_measured": {"bulk modulus": -30.6}, "vCPU_hours": 0.094, "longest_run": "Our DFT code, BLYP relaxation in a fixed cell for the elastic constants (8 atoms, 147 k-points, 6 steps): 27 s on 4 vCPUs (AMD EPYC)"}, {"method": "PBE", "program": "our DFT code", "structure_from": "PBE", "calculation": "small strains", "values": {"bulk modulus": 80.2}, "minus_measured": {"bulk modulus": -18.8}, "vCPU_hours": 0.097, "longest_run": "Our DFT code, PBE relaxation in a fixed cell for the elastic constants (8 atoms, 147 k-points, 6 steps): 26 s on 4 vCPUs (AMD EPYC)"}, {"method": "PBEsol", "program": "our DFT code", "structure_from": "PBEsol", "calculation": "small strains", "values": {"bulk modulus": 91.1}, "minus_measured": {"bulk modulus": -7.9}, "vCPU_hours": 0.12, "longest_run": "Our DFT code, PBEsol relaxation in a fixed cell for the elastic constants (8 atoms, 147 k-points, 6 steps): 48 s on 4 vCPUs (Intel Xeon)"}, {"method": "PBEsol, Reuss's bound at 300 K, on the crystal relaxed again in that", "program": "Our DFT code; the learned potential PET-OMAD; the learned potential PET-MAD; the learned potential PET-OMat", "relaxed_again_from": "r²SCAN", "calculation": "quasi-harmonic phonons", "notes": ["Learned potentials only chose its wavevectors and screened its stability."], "values": {"bulk modulus": 87.9}, "details": {"bulk modulus": "and 91.2 at 0 K without vibrations"}, "minus_measured": {"bulk modulus": -11.1}, "vCPU_hours": 10, "longest_run": "Our DFT code, PBEsol single point (32 atoms, 48 k-points): 36 s on 16 vCPUs (Intel Xeon)"}, {"method": "revPBE", "program": "our DFT code", "structure_from": "revPBE", "calculation": "small strains", "values": {"bulk modulus": 73.7}, "minus_measured": {"bulk modulus": -25.3}, "vCPU_hours": 0.13, "longest_run": "Our DFT code, revPBE relaxation in a fixed cell for the elastic constants (8 atoms, 147 k-points, 5 steps): 34 s on 4 vCPUs (Intel Xeon)"}, {"method": "RPBE", "program": "our DFT code", "structure_from": "RPBE", "calculation": "small strains", "values": {"bulk modulus": 71.3}, "minus_measured": {"bulk modulus": -27.7}, "vCPU_hours": 0.12, "longest_run": "Our DFT code, RPBE relaxation in a fixed cell for the elastic constants (8 atoms, 147 k-points, 6 steps): 40 s on 4 vCPUs (Intel Xeon)"}], "GGAs with dispersion forces": [{"method": "BEEF-vdW", "program": "VASP 6.6.1", "structure_from": "BEEF-vdW", "calculation": "small strains", "values": {"bulk modulus": 74.9}, "minus_measured": {"bulk modulus": -24.1}}, {"method": "optB86b-vdW", "program": "VASP 6.6.1", "structure_from": "optB86b-vdW", "calculation": "small strains", "values": {"bulk modulus": 85.0}, "minus_measured": {"bulk modulus": -14.0}}, {"method": "optB88-vdW", "program": "VASP 6.6.1", "structure_from": "optB88-vdW", "calculation": "small strains", "values": {"bulk modulus": 81.7}, "minus_measured": {"bulk modulus": -17.3}}, {"method": "PBE+D3", "program": "our DFT code", "structure_from": "PBE+D3", "calculation": "small strains", "values": {"bulk modulus": 89.1}, "minus_measured": {"bulk modulus": -9.9}, "vCPU_hours": 0.12, "longest_run": "Our DFT code, PBE+D3 relaxation in a fixed cell for the elastic constants (8 atoms, 147 k-points, 5 steps): 29 s on 4 vCPUs (Intel Xeon)"}, {"method": "rev-vdW-DF2", "program": "VASP 6.6.1", "structure_from": "rev-vdW-DF2", "calculation": "small strains", "values": {"bulk modulus": 83.8}, "minus_measured": {"bulk modulus": -15.2}}, {"method": "revPBE+D3", "program": "our DFT code", "structure_from": "revPBE+D3", "calculation": "small strains", "values": {"bulk modulus": 92.2}, "minus_measured": {"bulk modulus": -6.8}, "vCPU_hours": 0.13, "longest_run": "Our DFT code, revPBE+D3 relaxation in a fixed cell for the elastic constants (8 atoms, 147 k-points, 6 steps): 49 s on 4 vCPUs (Intel Xeon)"}, {"method": "rVV10", "program": "VASP 6.6.1", "structure_from": "rVV10", "calculation": "small strains", "values": {"bulk modulus": 80.1}, "minus_measured": {"bulk modulus": -18.9}}, {"method": "vdW-DF-cx", "program": "VASP 6.6.1", "structure_from": "vdW-DF-cx", "calculation": "small strains", "values": {"bulk modulus": 87.9}, "minus_measured": {"bulk modulus": -11.1}}, {"method": "vdW-DF2", "program": "VASP 6.6.1", "structure_from": "vdW-DF2", "calculation": "small strains", "values": {"bulk modulus": 65.7}, "minus_measured": {"bulk modulus": -33.3}}, {"method": "vdW-DF3-opt2", "program": "VASP 6.6.1", "structure_from": "vdW-DF3-opt2", "calculation": "small strains", "values": {"bulk modulus": 85.2}, "minus_measured": {"bulk modulus": -13.8}}], "meta-GGAs": [{"method": "MS2", "program": "VASP 6.6.1", "structure_from": "MS2", "calculation": "small strains", "values": {"bulk modulus": 88.4}, "minus_measured": {"bulk modulus": -10.6}}, {"method": "OFR2", "program": "VASP 6.6.1", "structure_from": "OFR2", "calculation": "small strains", "values": {"bulk modulus": 89.8}, "minus_measured": {"bulk modulus": -9.2}}, {"method": "revTPSS", "program": "VASP 6.6.1", "structure_from": "revTPSS", "calculation": "small strains", "values": {"bulk modulus": 85.3}, "minus_measured": {"bulk modulus": -13.7}}, {"method": "r²SCAN", "program": "our DFT code", "structure_from": "r²SCAN", "calculation": "small strains", "values": {"bulk modulus": 88.3}, "minus_measured": {"bulk modulus": -10.7}, "vCPU_hours": 0.27, "longest_run": "Our DFT code, r²SCAN relaxation in a fixed cell for the elastic constants (8 atoms, 147 k-points, 5 steps): 56 s on 4 vCPUs (AMD EPYC)"}, {"method": "r²SCAN", "program": "VASP 6.6.1", "structure_from": "r²SCAN", "calculation": "small strains", "values": {"bulk modulus": 88.2}, "minus_measured": {"bulk modulus": -10.8}}, {"method": "r²SCAN+D3", "program": "our DFT code", "structure_from": "r²SCAN+D3", "calculation": "small strains", "values": {"bulk modulus": 92.0}, "minus_measured": {"bulk modulus": -7.0}, "vCPU_hours": 0.21, "longest_run": "Our DFT code, r²SCAN+D3 relaxation in a fixed cell for the elastic constants (8 atoms, 147 k-points, 5 steps): 27 s on 4 vCPUs (AMD EPYC)"}, {"method": "r²SCAN+D4", "program": "our DFT code", "structure_from": "r²SCAN+D4", "calculation": "small strains", "values": {"bulk modulus": 91.2}, "minus_measured": {"bulk modulus": -7.8}, "vCPU_hours": 0.21, "longest_run": "Our DFT code, r²SCAN+D4 relaxation in a fixed cell for the elastic constants (8 atoms, 147 k-points, 3 steps): 31 s on 4 vCPUs (Intel Xeon)"}, {"method": "r²SCAN+rVV10", "program": "our DFT code", "structure_from": "r²SCAN+rVV10", "calculation": "small strains", "values": {"bulk modulus": 91.5}, "minus_measured": {"bulk modulus": -7.5}, "vCPU_hours": 0.58, "longest_run": "Our DFT code, r²SCAN+rVV10 relaxation in a fixed cell for the elastic constants (8 atoms, 147 k-points, 5 steps): 40 s on 16 vCPUs (AMD EPYC)"}, {"method": "r²SCAN, Reuss's bound at 300 K", "program": "Our DFT code; the learned potential PET-OMAD; the learned potential PET-MAD; the learned potential PET-OMat", "structure_from": "r²SCAN", "calculation": "quasi-harmonic phonons", "notes": ["Learned potentials only chose its wavevectors and screened its stability."], "values": {"bulk modulus": 84.7}, "details": {"bulk modulus": "and 88.3 at 0 K without vibrations"}, "minus_measured": {"bulk modulus": -14.3}, "vCPU_hours": 4.6, "longest_run": "Our DFT code, r²SCAN single point (32 atoms, 48 k-points): 93 s on 16 vCPUs (Intel Xeon)"}, {"method": "SCAN", "program": "VASP 6.6.1", "structure_from": "SCAN", "calculation": "small strains", "values": {"bulk modulus": 89.6}, "minus_measured": {"bulk modulus": -9.4}}], "hybrid functionals": [{"method": "B3LYP", "program": "our DFT code", "structure_from": "B3LYP", "calculation": "small strains in a hybrid", "notes": ["Our DFT code strained the relaxed crystal in B3LYP. Its stresses are corrected for a coarse k-mesh by runs of r²SCAN."], "values": {"bulk modulus": 72.0}, "minus_measured": {"bulk modulus": -27.0}, "vCPU_hours": 1.5, "longest_run": "Our DFT code, B3LYP relaxation in a fixed cell for the elastic constants (8 atoms, 32 k-points, 3 steps): 88 s on 16 vCPUs (AMD EPYC)"}, {"method": "HSE06", "program": "our DFT code", "structure_from": "HSE06", "calculation": "small strains in HSE06", "notes": ["Our DFT code strained the relaxed crystal in HSE06. Its stresses are corrected for a coarse k-mesh by runs of r²SCAN."], "values": {"bulk modulus": 80.9}, "minus_measured": {"bulk modulus": -18.1}, "vCPU_hours": 1.2, "longest_run": "Our DFT code, HSE06 relaxation in a fixed cell for the elastic constants (8 atoms, 32 k-points, 3 steps): 79 s on 16 vCPUs (Intel Xeon)"}, {"method": "HSE06+D3", "program": "our DFT code", "structure_from": "HSE06+D3", "calculation": "small strains in HSE06", "notes": ["Our DFT code strained the relaxed crystal in HSE06+D3. Its stresses are corrected for a coarse k-mesh by runs of r²SCAN+rVV10."], "values": {"bulk modulus": 91.0}, "minus_measured": {"bulk modulus": -8.0}, "vCPU_hours": 1.6, "longest_run": "Our DFT code, HSE06+D3 relaxation in a fixed cell for the elastic constants (8 atoms, 32 k-points, 3 steps): 61 s on 16 vCPUs (AMD EPYC)"}, {"method": "HSEsol", "program": "our DFT code", "structure_from": "HSEsol", "calculation": "small strains in a hybrid", "notes": ["Our DFT code strained the relaxed crystal in HSEsol. Its stresses are corrected for a coarse k-mesh by runs of r²SCAN."], "values": {"bulk modulus": 89.3}, "minus_measured": {"bulk modulus": -9.7}, "vCPU_hours": 1.9, "longest_run": "Our DFT code, HSEsol relaxation in a fixed cell for the elastic constants (8 atoms, 32 k-points, 3 steps): 3.6 min on 16 vCPUs (AMD EPYC)"}, {"method": "PBE0", "program": "our DFT code", "structure_from": "PBE0", "calculation": "small strains in a hybrid", "notes": ["Our DFT code strained the relaxed crystal in PBE0. Its stresses are corrected for a coarse k-mesh by runs of r²SCAN."], "values": {"bulk modulus": 81.8}, "minus_measured": {"bulk modulus": -17.2}, "vCPU_hours": 1.5, "longest_run": "Our DFT code, PBE0 relaxation in a fixed cell for the elastic constants (8 atoms, 32 k-points, 3 steps): 94 s on 16 vCPUs (Intel Xeon)"}, {"method": "r²SCAN0", "program": "our DFT code", "structure_from": "r²SCAN0", "calculation": "small strains in a hybrid", "notes": ["Our DFT code strained the relaxed crystal in r²SCAN0. Its stresses are corrected for a coarse k-mesh by runs of r²SCAN."], "values": {"bulk modulus": 85.3}, "minus_measured": {"bulk modulus": -13.7}, "vCPU_hours": 2.7, "longest_run": "Our DFT code, r²SCAN0 relaxation in a fixed cell for the elastic constants (8 atoms, 32 k-points, 3 steps): 4.3 min on 16 vCPUs (AMD EPYC)"}, {"method": "r²SCANh", "program": "our DFT code", "structure_from": "r²SCANh", "calculation": "small strains in a hybrid", "notes": ["Our DFT code strained the relaxed crystal in r²SCANh. Its stresses are corrected for a coarse k-mesh by runs of r²SCAN."], "values": {"bulk modulus": 87.3}, "minus_measured": {"bulk modulus": -11.7}, "vCPU_hours": 1.4, "longest_run": "Our DFT code, r²SCAN relaxation in a fixed cell for the elastic constants (8 atoms, 147 k-points, 6 steps): 73 s on 4 vCPUs (Intel Xeon)"}], "the RPA": [{"method": "RPA", "program": "VASP 6.6.1; our DFT code", "structure_from": "r²SCAN", "calculation": "the RPA on the bulk modulus", "uncertainty_of_the_calculation": {"bulk modulus": 5.4}, "values": {"bulk modulus": 81.5}, "minus_measured": {"bulk modulus": -17.5}}], "quantum Monte Carlo and coupled clusters": [{"method": "AFQMC, under hydrostatic pressure", "program": "Our DFT code; VASP 6.6.1", "structure_from": "r²SCAN", "calculation": "AFQMC on the volume", "qualified_as": {"bulk modulus": "in a supercell of 8 atoms, carried to the infinite crystal by the RPA"}, "uncertainty_of_the_calculation": {"bulk modulus": 10.0}, "notes": ["Our DFT code calculated the energy by auxiliary-field quantum Monte Carlo (AFQMC) at 16.61, 18.36 and 20.29 Å³ per atom, in a supercell of 8 atoms at one k-point, with a basis made from PBEsol's orbitals. VASP carried it to the infinite crystal by the random-phase approximation (RPA) on Hartree–Fock orbitals. The cell's shape changes as it does under a slight pressure in r²SCAN. At each volume, r²SCAN relaxed the atoms."], "values": {"bulk modulus": 87.0}, "minus_measured": {"bulk modulus": -12.0}}]}, "without_a_value": [{"methods": ["small strains, on LAK in VASP"], "why": "It ran, and gave no value of this that we count. Its report says: Stiffness: no reliable result. Two cells with opposite strains lie on average 0.05 meV per atom lower than they would if their stress were linear in the strain, so the stresses give no reliable elastic constants. That happens where the atoms are about to shift off their places, and any strain of that kind tips them."}]}